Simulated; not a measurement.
{"formula": "KO2", "space_group": "I4/mmm", "property": "formation and cohesive energy", "units": {"formation energy": "eV per atom", "cohesive energy": "eV per atom"}, "notes": ["A measured enthalpy of formation is usually for about 298 K, and from the elements in their standard states. It includes zero-point motion and the heat that the compound and its elements take up from 0 K, which a calculated formation energy leaves out.", "The measured volume is a single paper's, mostly at room temperature, and other papers' can differ from it by 1 or 2%.", "The starting structure is a measured one from the Crystallography Open Database, with 3 atoms in the primitive cell.", "Each ground state has the lowest of a few collinear magnetic orders, which needn't be the real crystal's.", "A method without structure_from relaxed the crystal itself. Its time sums all of its runs on this crystal, with any search of magnetic orders. A method with structure_from starts from that ground state, whose runs its time leaves out, and so does one with relaxed_again_from, which then relaxes the crystal by its own method. Runs on elements and free atoms, which many crystals share, are mostly left out too. Machines differ, so like runs' times can differ severalfold. K-points are counted before symmetry."], "notes_on_several_methods": [{"methods": ["MACE-MPA-0 (a learned potential that was trained on PBE), at its own relaxed structure and not DFT's", "PET-OMat (a learned potential that was trained on PBE), at its own relaxed structure and not DFT's", "PET-OMATPES (a learned potential that was trained on r²SCAN), at its own relaxed structure and not DFT's", "LDA", "BLYP", "PBE", "PBEsol", "revPBE", "RPBE", "BEEF-vdW", "optB86b-vdW", "optB88-vdW", "PBE+D3", "rev-vdW-DF2", "revPBE+D3", "rVV10", "vdW-DF-cx", "vdW-DF2", "vdW-DF3-opt2", "BEEF-vdW, with its ensemble's spread", "LAK", "r²SCAN", "r²SCAN+D3", "r²SCAN+D4", "r²SCAN+rVV10", "SCAN", "RPA"], "note": "The ground state's runs didn't search the filling of the open d or f shell, so a state of lower energy, perhaps with a gap, may have been missed."}], "measured": [{"quantity": "enthalpy of formation", "value": -0.983, "conditions": "at room temperature, taken here to be of the form with space group I4/mmm", "source": "quoted by Friedrich et al., arXiv:1811.08952, 2018"}, {"quantity": "cohesive energy", "value": 3.01, "conditions": "as an enthalpy, which we made from the first enthalpy of formation above and the elements' measured enthalpies of atomisation at 298 K", "source": "for the elements, Cox et al., CODATA Key Values for Thermodynamics, 1989", "remark": "Vibrations, and the free atoms' spin–orbit coupling, usually put such a value below the cohesive energy that is calculated without them, most of all with light or with heavy elements."}], "calculated": {"learned potentials": [{"method": "MACE-MPA-0 (a learned potential that was trained on PBE), at its own relaxed structure and not DFT's", "program": "UPET 0.3.1; MACE 0.3.16; ASE 3.30", "values": {"formation energy": -0.814}, "minus_measured": {"formation energy": 0.169}, "vCPU_hours": 0.71, "longest_run": "The learned potentials MACE-MPA-0, PET-MAD, PET-OMat and PET-OMATPES, relaxation in each (12 atoms): 2.4 min on 4 vCPUs (AMD EPYC)", "time_is_shared_with": ["PET-OMATPES", "PET-OMat"]}, {"method": "PET-OMat (a learned potential that was trained on PBE), at its own relaxed structure and not DFT's", "program": "UPET 0.3.1; MACE 0.3.16; ASE 3.30", "values": {"formation energy": -0.863}, "minus_measured": {"formation energy": 0.12}, "vCPU_hours": 0.71, "longest_run": "The learned potentials MACE-MPA-0, PET-MAD, PET-OMat and PET-OMATPES, relaxation in each (12 atoms): 2.4 min on 4 vCPUs (AMD EPYC)", "time_is_shared_with": ["PET-OMATPES", "MACE-MPA-0"]}, {"method": "PET-OMATPES (a learned potential that was trained on r²SCAN), at its own relaxed structure and not DFT's", "program": "UPET 0.3.1; MACE 0.3.16; ASE 3.30", "values": {"formation energy": -0.957}, "minus_measured": {"formation energy": 0.026}, "vCPU_hours": 0.71, "longest_run": "The learned potentials MACE-MPA-0, PET-MAD, PET-OMat and PET-OMATPES, relaxation in each (12 atoms): 2.4 min on 4 vCPUs (AMD EPYC)", "time_is_shared_with": ["PET-OMat", "MACE-MPA-0"]}], "the local density approximation": [{"method": "LDA", "program": "our DFT code", "notes": ["Its PAW files were made for PBE, and in tests two programs' LDA formation energies typically differed by 0.01 eV per atom, and by 0.02 in oxides."], "values": {"formation energy": -1.116}, "minus_measured": {"formation energy": -0.133}, "volume_above_measured_percent": -18.2, "magnetic_order": "ferromagnetic", "vCPU_hours": 0.41, "longest_run": "Our DFT code, LDA single point with band energies (3 atoms, 4,800 k-points, bands at 9 k-points, spin-polarised): 17 s on 4 vCPUs (Intel Xeon)"}], "GGAs": [{"method": "BLYP", "program": "our DFT code", "values": {"formation energy": -0.916}, "minus_measured": {"formation energy": 0.067}, "volume_above_measured_percent": 1.0, "magnetic_order": "ferromagnetic", "vCPU_hours": 0.33, "longest_run": "Our DFT code, BLYP single point with band energies (3 atoms, 4,608 k-points, bands at 336 k-points, spin-polarised): 23 s on 4 vCPUs (Intel Xeon)"}, {"method": "PBE", "program": "VASP 6.6.1", "values": {"formation energy": -0.866}, "minus_measured": {"formation energy": 0.117}, "volume_above_measured_percent": -2.4, "magnetic_order": "ferromagnetic"}, {"method": "PBE", "program": "our DFT code", "values": {"formation energy": -0.864}, "minus_measured": {"formation energy": 0.119}, "volume_above_measured_percent": -2.4, "magnetic_order": "ferromagnetic", "vCPU_hours": 0.4, "longest_run": "Our DFT code, PBE single point with band energies (3 atoms, 4,608 k-points, bands at 336 k-points, spin-polarised): 23 s on 4 vCPUs (Intel Xeon)"}, {"method": "PBEsol", "program": "our DFT code", "values": {"formation energy": -0.903}, "minus_measured": {"formation energy": 0.08}, "volume_above_measured_percent": -10.0, "magnetic_order": "ferromagnetic", "vCPU_hours": 0.42, "longest_run": "Our DFT code, PBEsol single point (12 atoms, 1,152 k-points, spin-polarised): 27 s on 16 vCPUs (Intel Xeon)"}, {"method": "PBEsol", "program": "VASP 6.6.1", "values": {"formation energy": -0.908}, "minus_measured": {"formation energy": 0.075}, "volume_above_measured_percent": -10.1, "magnetic_order": "ferromagnetic"}, {"method": "revPBE", "program": "our DFT code", "values": {"formation energy": -0.761}, "minus_measured": {"formation energy": 0.222}, "volume_above_measured_percent": 7.2, "magnetic_order": "ferromagnetic", "vCPU_hours": 0.3, "longest_run": "Our DFT code, revPBE single point with band energies (3 atoms, 16×16×16 k-mesh, bands at 301 k-points, spin-polarised): 22 s on 4 vCPUs (Intel Xeon)"}, {"method": "RPBE", "program": "our DFT code", "values": {"formation energy": -0.771}, "minus_measured": {"formation energy": 0.212}, "volume_above_measured_percent": 9.2, "magnetic_order": "ferromagnetic", "vCPU_hours": 0.29, "longest_run": "Our DFT code, RPBE single point with band energies (3 atoms, 3,456 k-points, bands at 301 k-points, spin-polarised): 21 s on 4 vCPUs (Intel Xeon)"}], "GGAs with dispersion forces": [{"method": "BEEF-vdW", "program": "VASP 6.6.1", "values": {"formation energy": -0.936}, "minus_measured": {"formation energy": 0.047}, "volume_above_measured_percent": 2.7, "magnetic_order": "ferromagnetic"}, {"method": "optB86b-vdW", "program": "VASP 6.6.1", "values": {"formation energy": -1.027}, "minus_measured": {"formation energy": -0.044}, "volume_above_measured_percent": -9.1, "magnetic_order": "ferromagnetic"}, {"method": "optB88-vdW", "program": "VASP 6.6.1", "values": {"formation energy": -1.081}, "minus_measured": {"formation energy": -0.098}, "volume_above_measured_percent": -9.1, "magnetic_order": "ferromagnetic"}, {"method": "PBE+D3", "program": "our DFT code", "values": {"formation energy": -0.948}, "minus_measured": {"formation energy": 0.035}, "volume_above_measured_percent": -6.7, "magnetic_order": "ferromagnetic", "vCPU_hours": 0.38, "longest_run": "Our DFT code, PBE+D3 relaxation (12 atoms, 1,152 k-points, spin-polarised, 4 steps): 17 s on 16 vCPUs (AMD EPYC)"}, {"method": "rev-vdW-DF2", "program": "VASP 6.6.1", "values": {"formation energy": -1.001}, "minus_measured": {"formation energy": -0.018}, "volume_above_measured_percent": -8.6, "magnetic_order": "ferromagnetic"}, {"method": "revPBE+D3", "program": "our DFT code", "values": {"formation energy": -0.909}, "minus_measured": {"formation energy": 0.074}, "volume_above_measured_percent": -2.2, "magnetic_order": "ferromagnetic", "vCPU_hours": 0.46, "longest_run": "Our DFT code, revPBE+D3 single point with band energies (3 atoms, 4,608 k-points, bands at 336 k-points, spin-polarised): 25 s on 4 vCPUs (Intel Xeon)"}, {"method": "rVV10", "program": "VASP 6.6.1", "values": {"formation energy": -1.039}, "minus_measured": {"formation energy": -0.056}, "volume_above_measured_percent": -9.4, "magnetic_order": "ferromagnetic"}, {"method": "vdW-DF-cx", "program": "VASP 6.6.1", "values": {"formation energy": -0.967}, "minus_measured": {"formation energy": 0.016}, "volume_above_measured_percent": -7.7, "magnetic_order": "ferromagnetic"}, {"method": "vdW-DF2", "program": "VASP 6.6.1", "values": {"formation energy": -1.119}, "minus_measured": {"formation energy": -0.136}, "volume_above_measured_percent": -3.9, "magnetic_order": "ferromagnetic"}, {"method": "vdW-DF3-opt2", "program": "VASP 6.6.1", "values": {"formation energy": -1.03}, "minus_measured": {"formation energy": -0.047}, "volume_above_measured_percent": -10.2, "magnetic_order": "ferromagnetic"}, {"method": "BEEF-vdW, with its ensemble's spread", "program": "VASP 6.6.1", "relaxed_again_from": "r²SCAN", "magnetic_order_of_its_ground_state": "ferromagnetic, undecided", "uncertainty_of_the_calculation": {"formation energy": 0.17}, "values": {"formation energy": -0.937}, "minus_measured": {"formation energy": 0.046}}], "meta-GGAs": [{"method": "LAK", "program": "VASP 6.6.1", "values": {"formation energy": -0.996}, "minus_measured": {"formation energy": -0.013}, "volume_above_measured_percent": -10.2, "magnetic_order": "ferromagnetic"}, {"method": "MS2", "program": "VASP 6.6.1", "values": {"formation energy": -0.917}, "minus_measured": {"formation energy": 0.066}, "volume_above_measured_percent": -2.8, "magnetic_order": "antiferromagnetic", "notes_on_the_results": {"notes": ["Its relaxed structure has space group Fmmm."]}}, {"method": "revTPSS", "program": "VASP 6.6.1", "notes": ["In our tests this functional took one or more elements, which it isn't run on, to energies that seem too low by over 0.1 eV per atom. A compound could do the same."], "values": {"formation energy": -0.846}, "minus_measured": {"formation energy": 0.137}, "volume_above_measured_percent": -2.6, "magnetic_order": "antiferromagnetic", "notes_on_the_results": {"notes": ["Its relaxed structure has space group Immm, to within 0.1 Å."]}}, {"method": "r²SCAN", "program": "our DFT code", "values": {"formation energy": -0.946, "cohesive energy": 3.12}, "minus_measured": {"formation energy": 0.037, "cohesive energy": 0.11}, "volume_above_measured_percent": -7.5, "magnetic_order": "ferromagnetic, undecided", "vCPU_hours": 0.35, "longest_run": "Our DFT code, r²SCAN relaxation (3 atoms, 4,500 k-points, spin-polarised, 5 steps): 49 s on 4 vCPUs (Intel Xeon Platinum 8259CL)"}, {"method": "r²SCAN", "program": "VASP 6.6.1", "values": {"formation energy": -0.932, "cohesive energy": 3.09}, "minus_measured": {"formation energy": 0.051, "cohesive energy": 0.08}, "volume_above_measured_percent": -9.4, "magnetic_order": "ferromagnetic, undecided"}, {"method": "r²SCAN+D3", "program": "our DFT code", "values": {"formation energy": -0.991}, "minus_measured": {"formation energy": -0.008}, "volume_above_measured_percent": -9.6, "magnetic_order": "ferromagnetic, undecided", "vCPU_hours": 0.89, "longest_run": "Our DFT code, r²SCAN+D3 single point with band energies (3 atoms, 4,320 k-points, bands at 1,180 k-points, spin-polarised): 24 s on 16 vCPUs (AMD EPYC)"}, {"method": "r²SCAN+D4", "program": "our DFT code", "values": {"formation energy": -0.973}, "minus_measured": {"formation energy": 0.01}, "volume_above_measured_percent": -8.7, "magnetic_order": "ferromagnetic, undecided", "vCPU_hours": 0.82, "longest_run": "Our DFT code, r²SCAN+D4 single point with band energies (3 atoms, 4,320 k-points, bands at 2,120 k-points, spin-polarised): 24 s on 16 vCPUs (AMD EPYC)"}, {"method": "r²SCAN+rVV10", "program": "our DFT code", "values": {"formation energy": -0.998, "cohesive energy": 3.2}, "minus_measured": {"formation energy": -0.015, "cohesive energy": 0.19}, "volume_above_measured_percent": -10.4, "magnetic_order": "ferromagnetic, undecided", "vCPU_hours": 0.87, "longest_run": "Our DFT code, r²SCAN+rVV10 relaxation (6 atoms, 1,008 k-points, spin-polarised, 5 steps): 25 s on 16 vCPUs (AMD EPYC)"}, {"method": "SCAN", "program": "VASP 6.6.1", "values": {"formation energy": -0.954}, "minus_measured": {"formation energy": 0.029}, "volume_above_measured_percent": -10.6, "magnetic_order": "ferromagnetic"}], "hybrid functionals": [{"method": "B3LYP", "program": "our DFT code", "values": {"formation energy": -0.919}, "minus_measured": {"formation energy": 0.064}, "volume_above_measured_percent": 0.0, "magnetic_order": "antiferromagnetic, undecided", "vCPU_hours": 2.9, "longest_run": "Our DFT code, B3LYP relaxation (6 atoms, 256 k-points, spin-polarised, 6 steps): 1.9 min on 16 vCPUs (AMD EPYC)"}, {"method": "HSE06", "program": "our DFT code", "values": {"formation energy": -0.827}, "minus_measured": {"formation energy": 0.156}, "volume_above_measured_percent": -2.2, "magnetic_order": "antiferromagnetic, undecided", "vCPU_hours": 2.3, "longest_run": "Our DFT code, HSE06 relaxation (3 atoms, 6×6×6 k-mesh, spin-polarised, 5 steps): 81 s on 16 vCPUs (Intel Xeon)"}, {"method": "HSE06", "program": "VASP 6.6.1", "values": {"formation energy": -0.827}, "minus_measured": {"formation energy": 0.156}, "volume_above_measured_percent": 0.1, "magnetic_order": "antiferromagnetic", "notes_on_the_results": {"notes": ["Its relaxed structure has space group Fmmm."]}}, {"method": "HSE06+D3", "program": "our DFT code", "values": {"formation energy": -0.924}, "minus_measured": {"formation energy": 0.059}, "volume_above_measured_percent": -8.0, "magnetic_order": "antiferromagnetic", "vCPU_hours": 2.3, "longest_run": "Our DFT code, HSE06+D3 relaxation (3 atoms, 6×6×6 k-mesh, spin-polarised, 5 steps): 73 s on 16 vCPUs (AMD EPYC)"}, {"method": "HSEsol", "program": "our DFT code", "values": {"formation energy": -0.854}, "minus_measured": {"formation energy": 0.129}, "volume_above_measured_percent": -8.1, "magnetic_order": "antiferromagnetic", "vCPU_hours": 8.6, "longest_run": "Our DFT code, HSEsol relaxation (6 atoms, 256 k-points, spin-polarised, 5 steps): 9.4 min on 16 vCPUs (Intel Xeon)"}, {"method": "PBE0", "program": "our DFT code", "values": {"formation energy": -0.835}, "minus_measured": {"formation energy": 0.148}, "volume_above_measured_percent": -2.3, "magnetic_order": "antiferromagnetic", "vCPU_hours": 3.1, "longest_run": "Our DFT code, PBE0 relaxation (6 atoms, 256 k-points, spin-polarised, 6 steps): 2.4 min on 16 vCPUs (AMD EPYC)"}, {"method": "r²SCAN0", "program": "our DFT code", "values": {"formation energy": -0.908}, "minus_measured": {"formation energy": 0.075}, "volume_above_measured_percent": -7.3, "magnetic_order": "antiferromagnetic", "vCPU_hours": 2.5, "longest_run": "Our DFT code, r²SCAN0 relaxation (6 atoms, 256 k-points, spin-polarised, 5 steps): 80 s on 16 vCPUs (AMD EPYC)"}, {"method": "r²SCANh", "program": "our DFT code", "values": {"formation energy": -0.927}, "minus_measured": {"formation energy": 0.056}, "volume_above_measured_percent": -7.2, "magnetic_order": "ferromagnetic, undecided", "vCPU_hours": 1.9, "longest_run": "Our DFT code, r²SCANh relaxation (6 atoms, 256 k-points, spin-polarised, 4 steps): 63 s on 16 vCPUs (AMD EPYC)"}], "the RPA": [{"method": "RPA", "program": "VASP 6.6.1", "structure_from": "r²SCAN", "magnetic_order_of_its_ground_state": "ferromagnetic, undecided", "uncertainty_of_the_calculation": {"formation energy": 0.04}, "notes": ["In our tests on six magnetic compounds with O, S or F and no f element, VASP's RPA missed the measured formation enthalpies by 0.05 eV per atom on average (r²SCAN by 0.08), and bound NiO 0.12 too weakly.", "The RPA's orbitals, r²SCAN's and not PBEsol's, were chosen here partly because they matched measured energies and volumes slightly better, in tests that may have included this crystal."], "values": {"formation energy": -0.95}, "minus_measured": {"formation energy": 0.03}}]}, "without_a_value": [{"methods": ["AM05 in VASP"], "why": "It ran, and gave no value of this that we count. Its report says: Elemental O couldn't be calculated in AM05, so there is no formation energy."}, {"methods": ["r²SCAN-L in VASP"], "why": "Our set-up doesn't run it."}, {"methods": ["OFR2 in VASP"], "why": "Our set-up doesn't run it."}, {"methods": ["AFQMC on cohesion, on r²SCAN in our DFT code"], "why": "Our set-up doesn't run it: As it's set up here, AFQMC walks closed shells at one k-point, so it takes only an insulator without moments, and this crystal isn't one."}, {"methods": ["diffusion Monte Carlo on cohesion, on r²SCAN in our DFT code"], "why": "Our set-up doesn't run it: As it's set up here, diffusion Monte Carlo takes only an insulator without moments, and this crystal isn't one."}], "notes_on_the_results": {"notes_on_several_methods": [{"methods": ["BEEF-vdW, with its ensemble's spread", "LAK", "r²SCAN in our DFT code", "r²SCAN+D3", "r²SCAN+D4", "r²SCAN+rVV10", "B3LYP", "HSE06 in our DFT code", "HSE06+D3", "HSEsol", "PBE0", "r²SCAN0", "r²SCANh", "RPA"], "note": "Its relaxed structure has space group Immm."}]}}